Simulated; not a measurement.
{"formula": "NiTa2O6", "space_group": "P4_2/mnm", "property": "cell", "units": {"volume": "Å³ per atom", "a": "Å", "c": "Å"}, "notes": ["The measured volume is a single paper's, mostly at room temperature, and other papers' can differ from it by 1 or 2%.", "A calculated cell leaves out zero-point and thermal expansion, unless its method names them.", "The starting structure is a measured one from the Crystallography Open Database, with 18 atoms in the primitive cell.", "The ground states with a U are in r²SCAN+U (U = 2.4 eV on Ni) and PBE+U (U = 6.2 eV on Ni).", "Each ground state has the lowest of a few collinear magnetic orders, which needn't be the real crystal's.", "A method without structure_from relaxed the crystal itself. Its time sums all of its runs on this crystal, with any search of magnetic orders. A method with structure_from starts from that ground state, whose runs its time leaves out, and so does one with relaxed_again_from, which then relaxes the crystal by its own method. Runs on elements and free atoms, which many crystals share, are mostly left out too. Machines differ, so like runs' times can differ severalfold. K-points are counted before symmetry."], "measured": [{"quantity": "volume", "value": 11.33, "conditions": "at an unlisted temperature", "source": "Müller-Buschbaum and Wichmann, Zeitschrift für anorganische und allgemeine Chemie, 1986; COD 2002356"}, {"quantity": "a", "value": 4.722, "conditions": "at an unlisted temperature", "source": "Müller-Buschbaum and Wichmann, Zeitschrift für anorganische und allgemeine Chemie, 1986; COD 2002356"}, {"quantity": "c", "value": 9.15, "conditions": "at an unlisted temperature", "source": "Müller-Buschbaum and Wichmann, Zeitschrift für anorganische und allgemeine Chemie, 1986; COD 2002356"}], "calculated": {"the local density approximation": [{"method": "LDA", "program": "our DFT code", "values": {"volume": 10.85, "a": 4.678, "c": 8.921}, "minus_measured": {"volume": -0.48, "a": -0.044, "c": -0.229}, "volume_above_measured_percent": -4.3, "magnetic_order": "antiferromagnetic", "vCPU_hours": 1.9, "longest_run": "Our DFT code, LDA single point with band energies (36 atoms, 108 k-points, bands at 95 k-points, spin-polarised): 3.6 min on 16 vCPUs (AMD EPYC)"}], "GGAs": [{"method": "AM05", "program": "VASP 6.6.1", "values": {"volume": 11.21, "a": 4.736, "c": 8.991}, "minus_measured": {"volume": -0.12, "a": 0.014, "c": -0.159}, "volume_above_measured_percent": -1.1, "magnetic_order": "antiferromagnetic"}, {"method": "BLYP", "program": "our DFT code", "values": {"volume": 11.92, "a": 4.826, "c": 9.211}, "minus_measured": {"volume": 0.59, "a": 0.104, "c": 0.061}, "volume_above_measured_percent": 5.1, "magnetic_order": "antiferromagnetic", "vCPU_hours": 1.7, "longest_run": "Our DFT code, BLYP relaxation (18 atoms, 75 k-points, spin-polarised, 9 steps): 2.2 min on 4 vCPUs (AMD EPYC)"}, {"method": "PBE", "program": "VASP 6.6.1", "values": {"volume": 11.59, "a": 4.785, "c": 9.113}, "minus_measured": {"volume": 0.26, "a": 0.063, "c": -0.037}, "volume_above_measured_percent": 2.3, "magnetic_order": "antiferromagnetic"}, {"method": "PBE", "program": "our DFT code", "values": {"volume": 11.57, "a": 4.783, "c": 9.107}, "minus_measured": {"volume": 0.24, "a": 0.061, "c": -0.043}, "volume_above_measured_percent": 2.1, "magnetic_order": "antiferromagnetic", "vCPU_hours": 1.2, "longest_run": "Our DFT code, PBE single point with band energies (36 atoms, 96 k-points, bands at 55 k-points, spin-polarised): 71 s on 16 vCPUs (AMD EPYC)"}, {"method": "PBEsol", "program": "our DFT code", "values": {"volume": 11.17, "a": 4.727, "c": 8.998}, "minus_measured": {"volume": -0.16, "a": 0.005, "c": -0.152}, "volume_above_measured_percent": -1.5, "magnetic_order": "antiferromagnetic", "vCPU_hours": 1.3, "longest_run": "Our DFT code, PBEsol single point with band energies (36 atoms, 96 k-points, bands at 55 k-points, spin-polarised): 79 s on 16 vCPUs (AMD EPYC)"}, {"method": "PBEsol", "program": "VASP 6.6.1", "values": {"volume": 11.18, "a": 4.726, "c": 9.006}, "minus_measured": {"volume": -0.15, "a": 0.004, "c": -0.144}, "volume_above_measured_percent": -1.4, "magnetic_order": "antiferromagnetic"}, {"method": "revPBE", "program": "our DFT code", "values": {"volume": 11.79, "a": 4.816, "c": 9.15}, "minus_measured": {"volume": 0.46, "a": 0.094, "c": 0.0}, "volume_above_measured_percent": 4.0, "magnetic_order": "antiferromagnetic", "vCPU_hours": 1.5, "longest_run": "Our DFT code, revPBE relaxation (18 atoms, 75 k-points, spin-polarised, 7 steps): 1.8 min on 4 vCPUs (AMD EPYC)"}, {"method": "RPBE", "program": "our DFT code", "values": {"volume": 11.87, "a": 4.828, "c": 9.168}, "minus_measured": {"volume": 0.54, "a": 0.106, "c": 0.018}, "volume_above_measured_percent": 4.8, "magnetic_order": "antiferromagnetic", "vCPU_hours": 1.8, "longest_run": "Our DFT code, RPBE single point with band energies (36 atoms, 96 k-points, bands at 44 k-points, spin-polarised): 2.2 min on 16 vCPUs (AMD EPYC)"}], "GGAs with dispersion forces": [{"method": "BEEF-vdW", "program": "VASP 6.6.1", "values": {"volume": 11.7, "a": 4.793, "c": 9.17}, "minus_measured": {"volume": 0.37, "a": 0.071, "c": 0.02}, "volume_above_measured_percent": 3.3, "magnetic_order": "antiferromagnetic"}, {"method": "optB86b-vdW", "program": "VASP 6.6.1", "values": {"volume": 11.36, "a": 4.745, "c": 9.079}, "minus_measured": {"volume": 0.03, "a": 0.023, "c": -0.071}, "volume_above_measured_percent": 0.2, "magnetic_order": "antiferromagnetic"}, {"method": "optB88-vdW", "program": "VASP 6.6.1", "values": {"volume": 11.47, "a": 4.758, "c": 9.121}, "minus_measured": {"volume": 0.14, "a": 0.036, "c": -0.029}, "volume_above_measured_percent": 1.2, "magnetic_order": "antiferromagnetic"}, {"method": "PBE+D3", "program": "our DFT code", "values": {"volume": 11.39, "a": 4.753, "c": 9.079}, "minus_measured": {"volume": 0.06, "a": 0.031, "c": -0.071}, "volume_above_measured_percent": 0.5, "magnetic_order": "antiferromagnetic", "vCPU_hours": 1.6, "longest_run": "Our DFT code, PBE+D3 single point with band energies (36 atoms, 96 k-points, bands at 39 k-points, spin-polarised): 2.2 min on 16 vCPUs (Intel Xeon)"}, {"method": "rev-vdW-DF2", "program": "VASP 6.6.1", "values": {"volume": 11.38, "a": 4.748, "c": 9.088}, "minus_measured": {"volume": 0.05, "a": 0.026, "c": -0.062}, "volume_above_measured_percent": 0.4, "magnetic_order": "antiferromagnetic"}, {"method": "revPBE+D3", "program": "our DFT code", "caution": "Some of these results are doubtful; see the notes after them.", "values": {"volume": 11.42, "a": 4.756, "c": 9.093}, "minus_measured": {"volume": 0.09, "a": 0.034, "c": -0.057}, "volume_above_measured_percent": 0.8, "magnetic_order": "antiferromagnetic", "vCPU_hours": 2.3, "longest_run": "Our DFT code, revPBE+D3 single point with band energies (36 atoms, 96 k-points, bands at 55 k-points, spin-polarised): 2.5 min on 16 vCPUs (AMD EPYC)", "notes_on_the_results": {"notes": ["D3's coefficients change steeply with this crystal's size, which may have given it a false cell, energy, modulus or magnetic order."]}}, {"method": "rVV10", "program": "VASP 6.6.1", "values": {"volume": 11.71, "a": 4.786, "c": 9.199}, "minus_measured": {"volume": 0.38, "a": 0.064, "c": 0.049}, "volume_above_measured_percent": 3.3, "magnetic_order": "antiferromagnetic"}, {"method": "vdW-DF-cx", "program": "VASP 6.6.1", "values": {"volume": 11.25, "a": 4.733, "c": 9.041}, "minus_measured": {"volume": -0.08, "a": 0.011, "c": -0.109}, "volume_above_measured_percent": -0.7, "magnetic_order": "antiferromagnetic"}, {"method": "vdW-DF2", "program": "VASP 6.6.1", "values": {"volume": 12.15, "a": 4.843, "c": 9.325}, "minus_measured": {"volume": 0.82, "a": 0.121, "c": 0.175}, "volume_above_measured_percent": 7.2, "magnetic_order": "antiferromagnetic"}, {"method": "vdW-DF3-opt2", "program": "VASP 6.6.1", "values": {"volume": 11.34, "a": 4.742, "c": 9.078}, "minus_measured": {"volume": 0.01, "a": 0.02, "c": -0.072}, "volume_above_measured_percent": 0.1, "magnetic_order": "antiferromagnetic"}], "meta-GGAs": [{"method": "LAK", "program": "VASP 6.6.1", "values": {"volume": 11.54, "a": 4.755, "c": 9.187}, "minus_measured": {"volume": 0.21, "a": 0.033, "c": 0.037}, "volume_above_measured_percent": 1.8, "magnetic_order": "ferromagnetic, undecided"}, {"method": "MS2", "program": "VASP 6.6.1", "values": {"volume": 11.24, "a": 4.728, "c": 9.049}, "minus_measured": {"volume": -0.09, "a": 0.006, "c": -0.101}, "volume_above_measured_percent": -0.8, "magnetic_order": "antiferromagnetic"}, {"method": "revTPSS", "program": "VASP 6.6.1", "values": {"volume": 11.36, "a": 4.75, "c": 9.061}, "minus_measured": {"volume": 0.03, "a": 0.028, "c": -0.089}, "volume_above_measured_percent": 0.2, "magnetic_order": "antiferromagnetic"}, {"method": "r²SCAN", "program": "our DFT code", "values": {"volume": 11.28, "a": 4.728, "c": 9.085}, "minus_measured": {"volume": -0.05, "a": 0.006, "c": -0.065}, "volume_above_measured_percent": -0.5, "magnetic_order": "antiferromagnetic", "vCPU_hours": 1.9, "longest_run": "Our DFT code, r²SCAN single point (36 atoms, 24 k-points, spin-polarised): 1.7 min on 4 vCPUs (AMD EPYC)"}, {"method": "r²SCAN", "program": "VASP 6.6.1", "values": {"volume": 11.29, "a": 4.729, "c": 9.089}, "minus_measured": {"volume": -0.04, "a": 0.007, "c": -0.061}, "volume_above_measured_percent": -0.4, "magnetic_order": "antiferromagnetic"}, {"method": "r²SCAN", "program": "ABINIT 10.8.3", "values": {"volume": 11.28, "a": 4.728, "c": 9.085}, "minus_measured": {"volume": -0.05, "a": 0.006, "c": -0.065}, "volume_above_measured_percent": -0.5, "magnetic_order": "ferromagnetic, undecided"}, {"method": "r²SCAN+D3", "program": "our DFT code", "values": {"volume": 11.21, "a": 4.715, "c": 9.073}, "minus_measured": {"volume": -0.12, "a": -0.007, "c": -0.077}, "volume_above_measured_percent": -1.1, "magnetic_order": "antiferromagnetic", "vCPU_hours": 1.8, "longest_run": "Our DFT code, r²SCAN+D3 single point with band energies (36 atoms, 96 k-points, bands at 10 k-points, spin-polarised): 1.8 min on 16 vCPUs (AMD EPYC)"}, {"method": "r²SCAN+D4", "program": "our DFT code", "values": {"volume": 11.22, "a": 4.718, "c": 9.076}, "minus_measured": {"volume": -0.11, "a": -0.004, "c": -0.074}, "volume_above_measured_percent": -1.0, "magnetic_order": "antiferromagnetic", "vCPU_hours": 2.1, "longest_run": "Our DFT code, r²SCAN+D4 single point with band energies (36 atoms, 96 k-points, bands at 55 k-points, spin-polarised): 2.1 min on 16 vCPUs (AMD EPYC)"}, {"method": "r²SCAN+rVV10", "program": "our DFT code", "values": {"volume": 11.19, "a": 4.712, "c": 9.071}, "minus_measured": {"volume": -0.14, "a": -0.01, "c": -0.079}, "volume_above_measured_percent": -1.3, "magnetic_order": "antiferromagnetic", "vCPU_hours": 2.4, "longest_run": "Our DFT code, r²SCAN+rVV10 single point with band energies (36 atoms, 96 k-points, bands at 11 k-points, spin-polarised): 99 s on 16 vCPUs (Intel Xeon)"}], "functionals with a Hubbard U": [{"method": "PBE+U", "program": "our DFT code", "values": {"volume": 11.7, "a": 4.787, "c": 9.189}, "minus_measured": {"volume": 0.37, "a": 0.065, "c": 0.039}, "volume_above_measured_percent": 3.2, "magnetic_order": "antiferromagnetic", "vCPU_hours": 1.5, "longest_run": "Our DFT code, PBE+U single point with band energies (36 atoms, 96 k-points, bands at 22 k-points, spin-polarised): 88 s on 16 vCPUs (Intel Xeon)"}, {"method": "r²SCAN+U", "program": "our DFT code", "values": {"volume": 11.33, "a": 4.73, "c": 9.114}, "minus_measured": {"volume": 0.0, "a": 0.008, "c": -0.036}, "volume_above_measured_percent": 0.0, "magnetic_order": "antiferromagnetic", "vCPU_hours": 1.8, "longest_run": "Our DFT code, r²SCAN+U single point with band energies (36 atoms, 96 k-points, bands at 15 k-points, spin-polarised): 1.8 min on 16 vCPUs (AMD EPYC)"}], "hybrid functionals": [{"method": "B3LYP", "program": "our DFT code", "values": {"volume": 11.59, "a": 4.769, "c": 9.176}, "minus_measured": {"volume": 0.26, "a": 0.047, "c": 0.026}, "volume_above_measured_percent": 2.3, "magnetic_order": "antiferromagnetic", "vCPU_hours": 22, "longest_run": "Our DFT code, B3LYP relaxation (36 atoms, 16 k-points, spin-polarised, 7 steps): 26 min on 16 vCPUs (AMD EPYC)"}, {"method": "HSE06", "program": "our DFT code", "values": {"volume": 11.31, "a": 4.729, "c": 9.102}, "minus_measured": {"volume": -0.02, "a": 0.007, "c": -0.048}, "volume_above_measured_percent": -0.2, "magnetic_order": "antiferromagnetic", "vCPU_hours": 18, "longest_run": "Our DFT code, HSE06 relaxation (36 atoms, 16 k-points, spin-polarised, 5 steps): 19 min on 16 vCPUs (AMD EPYC)"}, {"method": "HSE06+D3", "program": "our DFT code", "caution": "Some of these results are doubtful; see the notes after them.", "values": {"volume": 11.12, "a": 4.698, "c": 9.068}, "minus_measured": {"volume": -0.21, "a": -0.024, "c": -0.082}, "volume_above_measured_percent": -1.9, "magnetic_order": "antiferromagnetic", "vCPU_hours": 24, "longest_run": "Our DFT code, HSE06+D3 relaxation (36 atoms, 16 k-points, spin-polarised, 7 steps): 44 min on 16 vCPUs (AMD EPYC)", "notes_on_the_results": {"notes": ["D3's coefficients change steeply with this crystal's size, which may have given it a false cell, energy, modulus or magnetic order."]}}, {"method": "HSEsol", "program": "our DFT code", "values": {"volume": 11.05, "a": 4.692, "c": 9.034}, "minus_measured": {"volume": -0.28, "a": -0.03, "c": -0.116}, "volume_above_measured_percent": -2.5, "magnetic_order": "antiferromagnetic", "vCPU_hours": 21, "longest_run": "Our DFT code, HSEsol relaxation (36 atoms, 16 k-points, spin-polarised, 6 steps): 22 min on 16 vCPUs (AMD EPYC)"}, {"method": "PBE0", "program": "our DFT code", "values": {"volume": 11.31, "a": 4.728, "c": 9.103}, "minus_measured": {"volume": -0.02, "a": 0.006, "c": -0.047}, "volume_above_measured_percent": -0.2, "magnetic_order": "antiferromagnetic", "vCPU_hours": 15, "longest_run": "Our DFT code, PBE0 relaxation (36 atoms, 16 k-points, spin-polarised, 5 steps): 15 min on 16 vCPUs (AMD EPYC)"}, {"method": "r²SCAN0", "program": "our DFT code", "values": {"volume": 11.16, "a": 4.701, "c": 9.088}, "minus_measured": {"volume": -0.17, "a": -0.021, "c": -0.062}, "volume_above_measured_percent": -1.6, "magnetic_order": "antiferromagnetic", "vCPU_hours": 20, "longest_run": "Our DFT code, r²SCAN0 relaxation (36 atoms, 16 k-points, spin-polarised, 7 steps): 25 min on 16 vCPUs (AMD EPYC)"}, {"method": "r²SCANh", "program": "our DFT code", "values": {"volume": 11.23, "a": 4.716, "c": 9.086}, "minus_measured": {"volume": -0.1, "a": -0.006, "c": -0.064}, "volume_above_measured_percent": -0.9, "magnetic_order": "antiferromagnetic", "vCPU_hours": 19, "longest_run": "Our DFT code, r²SCANh relaxation (36 atoms, 16 k-points, spin-polarised, 5 steps): 13 min on 16 vCPUs (AMD EPYC)"}]}, "without_a_value": [{"methods": ["SCAN in VASP"], "why": "Our set-up doesn't run it."}, {"methods": ["r²SCAN-L in VASP"], "why": "Our set-up doesn't run it."}, {"methods": ["OFR2 in VASP"], "why": "Our set-up doesn't run it."}]}